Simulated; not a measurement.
{"formula": "LiInS2", "space_group": "Pna2_1", "property": "cell", "units": {"volume": "Å³ per atom", "a": "Å", "b": "Å", "c": "Å"}, "notes": ["The measured volume is a single paper's, mostly at room temperature, and other papers' can differ from it by 1 or 2%.", "A calculated cell leaves out zero-point and thermal expansion, unless its method names them.", "The starting structure is a measured one from the Crystallography Open Database, with 16 atoms in the primitive cell.", "A method without structure_from relaxed the crystal itself. Its time sums all of its runs on this crystal, with any search of magnetic orders. A method with structure_from starts from that ground state, whose runs its time leaves out, and so does one with relaxed_again_from, which then relaxes the crystal by its own method. Runs on elements and free atoms, which many crystals share, are mostly left out too. Machines differ, so like runs' times can differ severalfold. K-points are counted before symmetry."], "measured": [{"quantity": "volume", "value": 22.43, "conditions": "at an unlisted temperature", "source": "Doklady Akademii Nauk SSSR 280, 398, 1985; COD 1508502"}, {"quantity": "a", "value": 6.887, "conditions": "at an unlisted temperature", "source": "Doklady Akademii Nauk SSSR 280, 398, 1985; COD 1508502"}, {"quantity": "b", "value": 8.05, "conditions": "at an unlisted temperature", "source": "Doklady Akademii Nauk SSSR 280, 398, 1985; COD 1508502"}, {"quantity": "c", "value": 6.474, "conditions": "at an unlisted temperature", "source": "Doklady Akademii Nauk SSSR 280, 398, 1985; COD 1508502"}], "calculated": {"the local density approximation": [{"method": "LDA", "program": "our DFT code", "values": {"volume": 21.57, "a": 6.81, "b": 7.912, "c": 6.404}, "minus_measured": {"volume": -0.86, "a": -0.077, "b": -0.138, "c": -0.07}, "volume_above_measured_percent": -3.9, "vCPU_hours": 0.13, "longest_run": "Our DFT code, LDA relaxation (16 atoms, 36 k-points, 6 steps): 38 s on 4 vCPUs (Intel Xeon)"}], "GGAs": [{"method": "AM05", "program": "VASP 6.6.1", "values": {"volume": 22.9, "a": 6.93, "b": 8.107, "c": 6.521}, "minus_measured": {"volume": 0.47, "a": 0.043, "b": 0.057, "c": 0.047}, "volume_above_measured_percent": 2.1}, {"method": "BLYP", "program": "our DFT code", "values": {"volume": 24.57, "a": 7.099, "b": 8.269, "c": 6.698}, "minus_measured": {"volume": 2.14, "a": 0.212, "b": 0.219, "c": 0.224}, "volume_above_measured_percent": 9.5, "vCPU_hours": 0.11, "longest_run": "Our DFT code, BLYP single point (16 atoms, 36 k-points, spin-polarised): 32 s on 4 vCPUs (Intel Xeon)"}, {"method": "PBE", "program": "VASP 6.6.1", "values": {"volume": 23.42, "a": 6.986, "b": 8.152, "c": 6.58}, "minus_measured": {"volume": 0.99, "a": 0.099, "b": 0.102, "c": 0.106}, "volume_above_measured_percent": 4.4}, {"method": "PBE", "program": "our DFT code", "values": {"volume": 23.43, "a": 6.989, "b": 8.149, "c": 6.58}, "minus_measured": {"volume": 1.0, "a": 0.102, "b": 0.099, "c": 0.106}, "volume_above_measured_percent": 4.4, "vCPU_hours": 0.15, "longest_run": "Our DFT code, PBE single point (16 atoms, 120 k-points): 37 s on 4 vCPUs (Intel Xeon)"}, {"method": "PBEsol", "program": "our DFT code", "values": {"volume": 22.47, "a": 6.895, "b": 8.048, "c": 6.479}, "minus_measured": {"volume": 0.04, "a": 0.008, "b": -0.002, "c": 0.005}, "volume_above_measured_percent": 0.2, "vCPU_hours": 0.17, "longest_run": "Our DFT code, PBEsol relaxation (16 atoms, 36 k-points, 5 steps): 35 s on 4 vCPUs (Intel Xeon)"}, {"method": "PBEsol", "program": "VASP 6.6.1", "values": {"volume": 22.47, "a": 6.894, "b": 8.04, "c": 6.485}, "minus_measured": {"volume": 0.04, "a": 0.007, "b": -0.01, "c": 0.011}, "volume_above_measured_percent": 0.1}, {"method": "revPBE", "program": "our DFT code", "values": {"volume": 24.28, "a": 7.063, "b": 8.266, "c": 6.655}, "minus_measured": {"volume": 1.85, "a": 0.176, "b": 0.216, "c": 0.181}, "volume_above_measured_percent": 8.2, "vCPU_hours": 0.14, "longest_run": "Our DFT code, revPBE single point (16 atoms, 96 k-points): 36 s on 4 vCPUs (Intel Xeon)"}, {"method": "RPBE", "program": "our DFT code", "values": {"volume": 24.48, "a": 7.082, "b": 8.286, "c": 6.674}, "minus_measured": {"volume": 2.05, "a": 0.195, "b": 0.236, "c": 0.2}, "volume_above_measured_percent": 9.1, "vCPU_hours": 0.13, "longest_run": "Our DFT code, RPBE single point (16 atoms, 36 k-points, spin-polarised): 32 s on 4 vCPUs (Intel Xeon)"}], "GGAs with dispersion forces": [{"method": "BEEF-vdW", "program": "VASP 6.6.1", "values": {"volume": 23.52, "a": 6.998, "b": 8.149, "c": 6.598}, "minus_measured": {"volume": 1.09, "a": 0.111, "b": 0.099, "c": 0.124}, "volume_above_measured_percent": 4.8}, {"method": "optB86b-vdW", "program": "VASP 6.6.1", "values": {"volume": 22.76, "a": 6.924, "b": 8.059, "c": 6.527}, "minus_measured": {"volume": 0.33, "a": 0.037, "b": 0.009, "c": 0.053}, "volume_above_measured_percent": 1.5}, {"method": "optB88-vdW", "program": "VASP 6.6.1", "values": {"volume": 22.97, "a": 6.947, "b": 8.075, "c": 6.553}, "minus_measured": {"volume": 0.54, "a": 0.06, "b": 0.025, "c": 0.079}, "volume_above_measured_percent": 2.4}, {"method": "PBE+D3", "program": "our DFT code", "values": {"volume": 22.24, "a": 6.881, "b": 7.983, "c": 6.477}, "minus_measured": {"volume": -0.19, "a": -0.006, "b": -0.067, "c": 0.003}, "volume_above_measured_percent": -0.9, "vCPU_hours": 0.13, "longest_run": "Our DFT code, PBE+D3 relaxation (16 atoms, 36 k-points, 6 steps): 41 s on 4 vCPUs (Intel Xeon)"}, {"method": "rev-vdW-DF2", "program": "VASP 6.6.1", "values": {"volume": 22.82, "a": 6.93, "b": 8.063, "c": 6.535}, "minus_measured": {"volume": 0.39, "a": 0.043, "b": 0.013, "c": 0.061}, "volume_above_measured_percent": 1.7}, {"method": "revPBE+D3", "program": "our DFT code", "values": {"volume": 21.85, "a": 6.844, "b": 7.924, "c": 6.445}, "minus_measured": {"volume": -0.58, "a": -0.043, "b": -0.126, "c": -0.029}, "volume_above_measured_percent": -2.6, "vCPU_hours": 0.2, "longest_run": "Our DFT code, revPBE+D3 relaxation (16 atoms, 36 k-points, 5 steps): 35 s on 4 vCPUs (Intel Xeon)"}, {"method": "rVV10", "program": "VASP 6.6.1", "values": {"volume": 23.08, "a": 6.964, "b": 8.075, "c": 6.566}, "minus_measured": {"volume": 0.65, "a": 0.077, "b": 0.025, "c": 0.092}, "volume_above_measured_percent": 2.9}, {"method": "vdW-DF-cx", "program": "VASP 6.6.1", "values": {"volume": 22.73, "a": 6.916, "b": 8.07, "c": 6.516}, "minus_measured": {"volume": 0.3, "a": 0.029, "b": 0.02, "c": 0.042}, "volume_above_measured_percent": 1.3}, {"method": "vdW-DF2", "program": "VASP 6.6.1", "values": {"volume": 24.36, "a": 7.085, "b": 8.211, "c": 6.699}, "minus_measured": {"volume": 1.93, "a": 0.198, "b": 0.161, "c": 0.225}, "volume_above_measured_percent": 8.6}, {"method": "vdW-DF3-opt2", "program": "VASP 6.6.1", "values": {"volume": 22.63, "a": 6.912, "b": 8.036, "c": 6.518}, "minus_measured": {"volume": 0.2, "a": 0.025, "b": -0.014, "c": 0.044}, "volume_above_measured_percent": 0.9}], "meta-GGAs": [{"method": "LAK", "program": "VASP 6.6.1", "values": {"volume": 23.39, "a": 6.989, "b": 8.129, "c": 6.587}, "minus_measured": {"volume": 0.96, "a": 0.102, "b": 0.079, "c": 0.113}, "volume_above_measured_percent": 4.3}, {"method": "MS2", "program": "VASP 6.6.1", "values": {"volume": 22.67, "a": 6.915, "b": 8.058, "c": 6.511}, "minus_measured": {"volume": 0.24, "a": 0.028, "b": 0.008, "c": 0.037}, "volume_above_measured_percent": 1.1}, {"method": "r²SCAN", "program": "our DFT code", "values": {"volume": 22.9, "a": 6.934, "b": 8.095, "c": 6.527}, "minus_measured": {"volume": 0.47, "a": 0.047, "b": 0.045, "c": 0.053}, "volume_above_measured_percent": 2.1, "vCPU_hours": 0.12, "longest_run": "Our DFT code, r²SCAN single point with band energies (16 atoms, 36 k-points, bands at 66 k-points): 39 s on 4 vCPUs (Intel Xeon 6975P-C)"}, {"method": "r²SCAN", "program": "VASP 6.6.1", "values": {"volume": 22.9, "a": 6.933, "b": 8.092, "c": 6.53}, "minus_measured": {"volume": 0.47, "a": 0.046, "b": 0.042, "c": 0.056}, "volume_above_measured_percent": 2.1}, {"method": "r²SCAN", "program": "ABINIT 10.8.3", "values": {"volume": 22.93, "a": 6.937, "b": 8.097, "c": 6.531}, "minus_measured": {"volume": 0.5, "a": 0.05, "b": 0.047, "c": 0.057}, "volume_above_measured_percent": 2.2}, {"method": "r²SCAN+D3", "program": "our DFT code", "values": {"volume": 22.42, "a": 6.891, "b": 8.033, "c": 6.479}, "minus_measured": {"volume": -0.01, "a": 0.004, "b": -0.017, "c": 0.005}, "volume_above_measured_percent": -0.1, "vCPU_hours": 0.14, "longest_run": "Our DFT code, r²SCAN+D3 single point (16 atoms, 36 k-points, spin-polarised): 19 s on 4 vCPUs (AMD EPYC)"}, {"method": "r²SCAN+D4", "program": "our DFT code", "values": {"volume": 22.59, "a": 6.907, "b": 8.056, "c": 6.496}, "minus_measured": {"volume": 0.16, "a": 0.02, "b": 0.006, "c": 0.022}, "volume_above_measured_percent": 0.7, "vCPU_hours": 0.22, "longest_run": "Our DFT code, r²SCAN+D4 single point (16 atoms, 36 k-points, spin-polarised): 39 s on 4 vCPUs (Intel Xeon)"}, {"method": "r²SCAN+rVV10", "program": "our DFT code", "values": {"volume": 22.54, "a": 6.902, "b": 8.048, "c": 6.491}, "minus_measured": {"volume": 0.11, "a": 0.015, "b": -0.002, "c": 0.017}, "volume_above_measured_percent": 0.5, "vCPU_hours": 0.17, "longest_run": "Our DFT code, r²SCAN+rVV10 single point (16 atoms, 36 k-points, spin-polarised): 41 s on 4 vCPUs (Intel Xeon)"}, {"method": "SCAN", "program": "VASP 6.6.1", "values": {"volume": 22.68, "a": 6.913, "b": 8.061, "c": 6.513}, "minus_measured": {"volume": 0.25, "a": 0.026, "b": 0.011, "c": 0.039}, "volume_above_measured_percent": 1.1}], "hybrid functionals": [{"method": "B3LYP", "program": "our DFT code", "values": {"volume": 23.75, "a": 7.015, "b": 8.182, "c": 6.622}, "minus_measured": {"volume": 1.32, "a": 0.128, "b": 0.132, "c": 0.148}, "volume_above_measured_percent": 5.9, "vCPU_hours": 0.45, "longest_run": "Our DFT code, B3LYP relaxation (16 atoms, 3×3×3 k-mesh, 5 steps): 35 s on 16 vCPUs (AMD EPYC)"}, {"method": "HSE06", "program": "our DFT code", "values": {"volume": 22.88, "a": 6.933, "b": 8.094, "c": 6.524}, "minus_measured": {"volume": 0.45, "a": 0.046, "b": 0.044, "c": 0.05}, "volume_above_measured_percent": 2.0, "vCPU_hours": 0.37, "longest_run": "Our DFT code, HSE06 relaxation (16 atoms, 3×3×3 k-mesh, 4 steps): 31 s on 16 vCPUs (AMD EPYC)"}, {"method": "HSE06", "program": "VASP 6.6.1", "values": {"volume": 22.93, "a": 6.951, "b": 8.105, "c": 6.511}, "minus_measured": {"volume": 0.5, "a": 0.064, "b": 0.055, "c": 0.037}, "volume_above_measured_percent": 2.2}, {"method": "HSE06+D3", "program": "our DFT code", "values": {"volume": 21.61, "a": 6.813, "b": 7.919, "c": 6.41}, "minus_measured": {"volume": -0.82, "a": -0.074, "b": -0.131, "c": -0.064}, "volume_above_measured_percent": -3.7, "vCPU_hours": 0.66, "longest_run": "Our DFT code, HSE06+D3 relaxation (16 atoms, 3×3×3 k-mesh, 5 steps): 82 s on 16 vCPUs (AMD EPYC)"}, {"method": "HSEsol", "program": "our DFT code", "values": {"volume": 22.26, "a": 6.868, "b": 8.027, "c": 6.46}, "minus_measured": {"volume": -0.17, "a": -0.019, "b": -0.023, "c": -0.014}, "volume_above_measured_percent": -0.8, "vCPU_hours": 1.2, "longest_run": "Our DFT code, HSEsol relaxation (16 atoms, 3×3×3 k-mesh, 4 steps): 2.5 min on 16 vCPUs (AMD EPYC)"}, {"method": "PBE0", "program": "our DFT code", "values": {"volume": 22.84, "a": 6.928, "b": 8.091, "c": 6.52}, "minus_measured": {"volume": 0.41, "a": 0.041, "b": 0.041, "c": 0.046}, "volume_above_measured_percent": 1.8, "vCPU_hours": 0.48, "longest_run": "Our DFT code, PBE0 single point (16 atoms, 36 k-points): 38 s on 16 vCPUs (Intel Xeon)"}, {"method": "r²SCAN0", "program": "our DFT code", "values": {"volume": 22.61, "a": 6.904, "b": 8.071, "c": 6.492}, "minus_measured": {"volume": 0.18, "a": 0.017, "b": 0.021, "c": 0.018}, "volume_above_measured_percent": 0.8, "vCPU_hours": 0.59, "longest_run": "Our DFT code, r²SCAN0 single point (16 atoms, 36 k-points): 52 s on 16 vCPUs (AMD EPYC)"}, {"method": "r²SCANh", "program": "our DFT code", "values": {"volume": 22.81, "a": 6.924, "b": 8.088, "c": 6.516}, "minus_measured": {"volume": 0.38, "a": 0.037, "b": 0.038, "c": 0.042}, "volume_above_measured_percent": 1.7, "vCPU_hours": 0.52, "longest_run": "Our DFT code, r²SCANh relaxation (16 atoms, 3×3×3 k-mesh, 4 steps): 49 s on 16 vCPUs (Intel Xeon)"}]}, "without_a_value": [{"methods": ["revTPSS in VASP"], "why": "Our set-up doesn't run it."}, {"methods": ["r²SCAN-L in VASP"], "why": "Our set-up doesn't run it."}, {"methods": ["OFR2 in VASP"], "why": "Our set-up doesn't run it."}]}